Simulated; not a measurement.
{"formula": "HfCo2", "space_group": "Fd-3m", "property": "cell", "units": {"volume": "Å³ per atom", "a": "Å"}, "notes": ["The measured volume is a single paper's, mostly at room temperature, and other papers' can differ from it by 1 or 2%.", "A calculated cell leaves out zero-point and thermal expansion, unless its method names them.", "The starting structure is a measured one from the Crystallography Open Database, with 6 atoms in the primitive cell.", "Each ground state has the lowest of a few collinear magnetic orders, which needn't be the real crystal's.", "A method without structure_from relaxed the crystal itself. Its time sums all of its runs on this crystal, with any search of magnetic orders. A method with structure_from starts from that ground state, whose runs its time leaves out, and so does one with relaxed_again_from, which then relaxes the crystal by its own method. Runs on elements and free atoms, which many crystals share, are mostly left out too. Machines differ, so like runs' times can differ severalfold. K-points are counted before symmetry."], "measured": [{"quantity": "volume", "value": 13.68, "conditions": "at an unlisted temperature", "source": "Buschow et al., Journal of the Less-Common Metals 59, 61, 1978; COD 1524140"}, {"quantity": "a", "value": 6.898, "conditions": "at an unlisted temperature", "source": "Buschow et al., Journal of the Less-Common Metals 59, 61, 1978; COD 1524140"}], "calculated": {"learned potentials": [{"method": "MACE-MPA-0 (a learned potential that was trained on PBE), at its own relaxed structure and not DFT's", "program": "UPET 0.3.1; MACE 0.3.16; ASE 3.30", "calculation": "a look by learned potentials", "values": {"volume": 13.58}, "minus_measured": {"volume": -0.1}, "vCPU_hours": 0.28, "longest_run": "The learned potentials MACE-MPA-0, PET-MAD, PET-OMat and PET-OMATPES, relaxation in each (18 atoms): 35 s on 4 vCPUs (AMD EPYC)", "time_is_shared_with": ["PET-OMATPES", "PET-OMat"]}, {"method": "PET-OMat (a learned potential that was trained on PBE), at its own relaxed structure and not DFT's", "program": "UPET 0.3.1; MACE 0.3.16; ASE 3.30", "calculation": "a look by learned potentials", "values": {"volume": 13.46}, "minus_measured": {"volume": -0.22}, "vCPU_hours": 0.28, "longest_run": "The learned potentials MACE-MPA-0, PET-MAD, PET-OMat and PET-OMATPES, relaxation in each (18 atoms): 35 s on 4 vCPUs (AMD EPYC)", "time_is_shared_with": ["PET-OMATPES", "MACE-MPA-0"]}, {"method": "PET-OMATPES (a learned potential that was trained on r²SCAN), at its own relaxed structure and not DFT's", "program": "UPET 0.3.1; MACE 0.3.16; ASE 3.30", "calculation": "a look by learned potentials", "values": {"volume": 13.59}, "minus_measured": {"volume": -0.09}, "vCPU_hours": 0.28, "longest_run": "The learned potentials MACE-MPA-0, PET-MAD, PET-OMat and PET-OMATPES, relaxation in each (18 atoms): 35 s on 4 vCPUs (AMD EPYC)", "time_is_shared_with": ["PET-OMat", "MACE-MPA-0"]}], "the local density approximation": [{"method": "LDA", "program": "our DFT code", "values": {"volume": 12.53, "a": 6.7}, "minus_measured": {"volume": -1.15, "a": -0.198}, "volume_above_measured_percent": -8.4, "magnetic_order": "none", "vCPU_hours": 0.12, "longest_run": "Our DFT code, LDA single point (12 atoms, 256 k-points, spin-polarised, light settings): 23 s on 4 vCPUs (AMD EPYC)"}], "GGAs": [{"method": "AM05", "program": "VASP 6.6.1", "values": {"volume": 12.88, "a": 6.761}, "minus_measured": {"volume": -0.8, "a": -0.137}, "volume_above_measured_percent": -5.8, "magnetic_order": "ferromagnetic"}, {"method": "BLYP", "program": "our DFT code", "values": {"volume": 14.07, "a": 6.964}, "minus_measured": {"volume": 0.39, "a": 0.066}, "volume_above_measured_percent": 2.9, "magnetic_order": "ferromagnetic", "vCPU_hours": 0.25, "longest_run": "Our DFT code, BLYP single point (12 atoms, 256 k-points, spin-polarised, light settings): 75 s on 4 vCPUs (AMD EPYC)"}, {"method": "PBE", "program": "VASP 6.6.1", "values": {"volume": 13.58, "a": 6.883}, "minus_measured": {"volume": -0.1, "a": -0.015}, "volume_above_measured_percent": -0.7, "magnetic_order": "ferromagnetic"}, {"method": "PBE", "program": "our DFT code", "values": {"volume": 13.6, "a": 6.886}, "minus_measured": {"volume": -0.08, "a": -0.012}, "volume_above_measured_percent": -0.5, "magnetic_order": "ferromagnetic", "vCPU_hours": 0.46, "longest_run": "Our DFT code, PBE single point (12 atoms, 256 k-points, spin-polarised, light settings): 71 s on 4 vCPUs (AMD EPYC)"}, {"method": "PBEsol", "program": "our DFT code", "values": {"volume": 12.95, "a": 6.773}, "minus_measured": {"volume": -0.73, "a": -0.125}, "volume_above_measured_percent": -5.3, "magnetic_order": "ferromagnetic, undecided", "vCPU_hours": 0.21, "longest_run": "Our DFT code, PBEsol single point (12 atoms, 256 k-points, spin-polarised, light settings): 53 s on 4 vCPUs (AMD EPYC)"}, {"method": "PBEsol", "program": "VASP 6.6.1", "values": {"volume": 12.92, "a": 6.768}, "minus_measured": {"volume": -0.76, "a": -0.13}, "volume_above_measured_percent": -5.5, "magnetic_order": "ferromagnetic"}, {"method": "revPBE", "program": "our DFT code", "values": {"volume": 13.88, "a": 6.931}, "minus_measured": {"volume": 0.2, "a": 0.033}, "volume_above_measured_percent": 1.5, "magnetic_order": "ferromagnetic", "vCPU_hours": 0.49, "longest_run": "Our DFT code, revPBE single point (12 atoms, 256 k-points, spin-polarised, light settings): 80 s on 4 vCPUs (AMD EPYC)"}, {"method": "RPBE", "program": "our DFT code", "values": {"volume": 13.99, "a": 6.95}, "minus_measured": {"volume": 0.31, "a": 0.052}, "volume_above_measured_percent": 2.3, "magnetic_order": "ferromagnetic", "vCPU_hours": 0.56, "longest_run": "Our DFT code, RPBE single point (12 atoms, 256 k-points, spin-polarised, light settings): 54 s on 4 vCPUs (AMD EPYC)"}], "GGAs with dispersion forces": [{"method": "BEEF-vdW", "program": "VASP 6.6.1", "values": {"volume": 13.82, "a": 6.923}, "minus_measured": {"volume": 0.14, "a": 0.025}, "volume_above_measured_percent": 1.1, "magnetic_order": "ferromagnetic"}, {"method": "optB86b-vdW", "program": "VASP 6.6.1", "values": {"volume": 13.19, "a": 6.816}, "minus_measured": {"volume": -0.49, "a": -0.082}, "volume_above_measured_percent": -3.5, "magnetic_order": "ferromagnetic, undecided"}, {"method": "optB88-vdW", "program": "VASP 6.6.1", "values": {"volume": 13.33, "a": 6.839}, "minus_measured": {"volume": -0.35, "a": -0.059}, "volume_above_measured_percent": -2.5, "magnetic_order": "ferromagnetic, undecided"}, {"method": "PBE+D3", "program": "our DFT code", "values": {"volume": 13.15, "a": 6.808}, "minus_measured": {"volume": -0.53, "a": -0.09}, "volume_above_measured_percent": -3.9, "magnetic_order": "ferromagnetic, undecided", "vCPU_hours": 0.64, "longest_run": "Our DFT code, PBE+D3 single point (6 atoms, 432 k-points, spin-polarised, light settings): 83 s on 16 vCPUs (Intel Xeon)"}, {"method": "rev-vdW-DF2", "program": "VASP 6.6.1", "values": {"volume": 13.16, "a": 6.81}, "minus_measured": {"volume": -0.52, "a": -0.088}, "volume_above_measured_percent": -3.8, "magnetic_order": "ferromagnetic, undecided"}, {"method": "revPBE+D3", "program": "our DFT code", "values": {"volume": 13.06, "a": 6.793}, "minus_measured": {"volume": -0.62, "a": -0.105}, "volume_above_measured_percent": -4.5, "magnetic_order": "ferromagnetic, undecided", "vCPU_hours": 0.46, "longest_run": "Our DFT code, revPBE+D3 single point (12 atoms, 256 k-points, spin-polarised, light settings): 67 s on 4 vCPUs (AMD EPYC)"}, {"method": "rVV10", "program": "VASP 6.6.1", "values": {"volume": 13.64, "a": 6.893}, "minus_measured": {"volume": -0.04, "a": -0.005}, "volume_above_measured_percent": -0.2, "magnetic_order": "none"}, {"method": "vdW-DF-cx", "program": "VASP 6.6.1", "values": {"volume": 12.97, "a": 6.777}, "minus_measured": {"volume": -0.71, "a": -0.121}, "volume_above_measured_percent": -5.2, "magnetic_order": "ferromagnetic, undecided"}, {"method": "vdW-DF2", "program": "VASP 6.6.1", "values": {"volume": 14.38, "a": 7.014}, "minus_measured": {"volume": 0.7, "a": 0.116}, "volume_above_measured_percent": 5.1, "magnetic_order": "ferromagnetic"}, {"method": "vdW-DF3-opt2", "program": "VASP 6.6.1", "values": {"volume": 13.11, "a": 6.802}, "minus_measured": {"volume": -0.57, "a": -0.096}, "volume_above_measured_percent": -4.1, "magnetic_order": "ferromagnetic, undecided"}], "meta-GGAs": [{"method": "LAK", "program": "VASP 6.6.1", "values": {"volume": 14.52, "a": 7.037}, "minus_measured": {"volume": 0.84, "a": 0.139}, "volume_above_measured_percent": 6.2, "magnetic_order": "ferromagnetic"}, {"method": "MS2", "program": "VASP 6.6.1", "notes": ["In our tests on magnetic metals, MS2's runs in VASP on one structure settled in states up to 0.17 eV per atom apart."], "values": {"volume": 13.4, "a": 6.851}, "minus_measured": {"volume": -0.28, "a": -0.047}, "volume_above_measured_percent": -2.0, "magnetic_order": "ferromagnetic"}, {"method": "OFR2", "program": "VASP 6.6.1", "values": {"volume": 13.2, "a": 6.818}, "minus_measured": {"volume": -0.48, "a": -0.08}, "volume_above_measured_percent": -3.5, "magnetic_order": "ferromagnetic"}, {"method": "revTPSS", "program": "VASP 6.6.1", "values": {"volume": 13.06, "a": 6.792}, "minus_measured": {"volume": -0.62, "a": -0.106}, "volume_above_measured_percent": -4.5, "magnetic_order": "ferromagnetic"}, {"method": "r²SCAN", "program": "our DFT code", "values": {"volume": 13.63, "a": 6.89}, "minus_measured": {"volume": -0.05, "a": -0.008}, "volume_above_measured_percent": -0.3, "magnetic_order": "ferromagnetic", "vCPU_hours": 0.61, "longest_run": "Our DFT code, r²SCAN single point (12 atoms, 256 k-points, spin-polarised, light settings): 33 s on 4 vCPUs (AMD EPYC)"}, {"method": "r²SCAN", "program": "VASP 6.6.1", "values": {"volume": 13.57, "a": 6.881}, "minus_measured": {"volume": -0.11, "a": -0.017}, "volume_above_measured_percent": -0.8, "magnetic_order": "ferromagnetic"}, {"method": "r²SCAN", "program": "ABINIT 10.8.3", "values": {"volume": 13.66, "a": 6.895}, "minus_measured": {"volume": -0.02, "a": -0.003}, "volume_above_measured_percent": -0.1, "magnetic_order": "ferromagnetic"}, {"method": "r²SCAN+D3", "program": "our DFT code", "values": {"volume": 13.45, "a": 6.859}, "minus_measured": {"volume": -0.23, "a": -0.039}, "volume_above_measured_percent": -1.7, "magnetic_order": "ferromagnetic", "vCPU_hours": 0.73, "longest_run": "Our DFT code, r²SCAN+D3 relaxation (12 atoms, 256 k-points, spin-polarised, 9 steps): 60 s on 16 vCPUs (Intel Xeon)"}, {"method": "r²SCAN+D4", "program": "our DFT code", "values": {"volume": 13.55, "a": 6.877}, "minus_measured": {"volume": -0.13, "a": -0.021}, "volume_above_measured_percent": -0.9, "magnetic_order": "ferromagnetic", "vCPU_hours": 0.56, "longest_run": "Our DFT code, r²SCAN+D4 single point (12 atoms, 578 k-points, spin-polarised): 37 s on 16 vCPUs (Intel Xeon)"}, {"method": "r²SCAN+rVV10", "program": "our DFT code", "values": {"volume": 13.49, "a": 6.866}, "minus_measured": {"volume": -0.19, "a": -0.032}, "volume_above_measured_percent": -1.4, "magnetic_order": "ferromagnetic", "vCPU_hours": 0.65, "longest_run": "Our DFT code, r²SCAN+rVV10 relaxation (12 atoms, 256 k-points, spin-polarised, 8 steps): 47 s on 16 vCPUs (AMD EPYC)"}, {"method": "r²SCAN-L", "program": "VASP 6.6.1", "values": {"volume": 13.87, "a": 6.93}, "minus_measured": {"volume": 0.19, "a": 0.032}, "volume_above_measured_percent": 1.4, "magnetic_order": "ferromagnetic"}], "hybrid functionals": [{"method": "B3LYP", "program": "our DFT code", "values": {"volume": 15.13}, "minus_measured": {"volume": 1.45}, "volume_above_measured_percent": 10.6, "magnetic_order": "antiferromagnetic", "vCPU_hours": 86, "longest_run": "Our DFT code, B3LYP relaxation (12 atoms, 108 k-points, spin-polarised, 8 steps): 94 min on 32 vCPUs (AMD EPYC)"}, {"method": "HSE06", "program": "our DFT code", "values": {"volume": 14.91}, "minus_measured": {"volume": 1.23}, "volume_above_measured_percent": 9.0, "magnetic_order": "antiferromagnetic", "vCPU_hours": 36, "longest_run": "Our DFT code, HSE06 relaxation (12 atoms, 108 k-points, spin-polarised, 8 steps): 37 min on 32 vCPUs (Intel Xeon)"}, {"method": "HSE06+D3", "program": "our DFT code", "values": {"volume": 13.54, "a": 6.875}, "minus_measured": {"volume": -0.14, "a": -0.023}, "volume_above_measured_percent": -1.0, "magnetic_order": "ferromagnetic", "vCPU_hours": 14, "longest_run": "Our DFT code, HSE06+D3 single point (12 atoms, 108 k-points, spin-polarised): 15 min on 32 vCPUs (Intel Xeon)"}, {"method": "HSEsol", "program": "our DFT code", "values": {"volume": 14.27}, "minus_measured": {"volume": 0.59}, "volume_above_measured_percent": 4.4, "magnetic_order": "antiferromagnetic, undecided", "vCPU_hours": 37, "longest_run": "Our DFT code, HSEsol relaxation (12 atoms, 108 k-points, spin-polarised, 7 steps): 31 min on 32 vCPUs (Intel Xeon)"}, {"method": "PBE0", "program": "our DFT code", "values": {"volume": 14.91}, "minus_measured": {"volume": 1.23}, "volume_above_measured_percent": 9.0, "magnetic_order": "antiferromagnetic", "vCPU_hours": 50, "longest_run": "Our DFT code, PBE0 relaxation (12 atoms, 108 k-points, spin-polarised, 9 steps): 40 min on 32 vCPUs (AMD EPYC)"}, {"method": "r²SCAN0", "program": "our DFT code", "values": {"volume": 15.15}, "minus_measured": {"volume": 1.47}, "volume_above_measured_percent": 10.8, "magnetic_order": "antiferromagnetic", "vCPU_hours": 71, "longest_run": "Our DFT code, r²SCAN0 relaxation (12 atoms, 108 k-points, spin-polarised, 11 steps): 58 min on 32 vCPUs (Intel Xeon)", "notes_on_the_results": {"notes": ["Its relaxed structure has space group R-3m, to within 0.1 Å."]}}, {"method": "r²SCANh", "program": "our DFT code", "values": {"volume": 13.83, "a": 6.924}, "minus_measured": {"volume": 0.15, "a": 0.026}, "volume_above_measured_percent": 1.1, "magnetic_order": "ferromagnetic", "vCPU_hours": 30, "longest_run": "Our DFT code, r²SCANh relaxation (12 atoms, 108 k-points, spin-polarised, 8 steps): 28 min on 32 vCPUs (AMD EPYC)"}]}, "without_a_value": [{"methods": ["PBE+U in our DFT code"], "why": "Our set-up doesn't run it: PBE+U's Hubbard U and elements' energies were fitted to oxides, and don't hold in an alloy."}, {"methods": ["SCAN in VASP"], "why": "Our set-up doesn't run it."}], "notes_on_the_results": {"notes_on_several_methods": [{"methods": ["B3LYP", "HSE06", "HSEsol", "PBE0"], "note": "Its relaxed structure has space group R3m."}]}}